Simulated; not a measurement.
{"formula": "K2O", "space_group": "Fm-3m", "property": "formation and cohesive energy", "units": {"formation energy": "eV per atom", "cohesive energy": "eV per atom"}, "notes": ["A measured enthalpy of formation is usually for about 298 K, and from the elements in their standard states. It includes zero-point motion and the heat that the compound and its elements take up from 0 K, which a calculated formation energy leaves out.", "The measured volume is a single paper's, mostly at room temperature, and other papers' can differ from it by 1 or 2%.", "The starting structure is a measured one from the Crystallography Open Database, with 3 atoms in the primitive cell.", "A method without structure_from relaxed the crystal itself. Its time sums all of its runs on this crystal, with any search of magnetic orders. A method with structure_from starts from that ground state, whose runs its time leaves out, and so does one with relaxed_again_from, which then relaxes the crystal by its own method. Runs on elements and free atoms, which many crystals share, are mostly left out too. Machines differ, so like runs' times can differ severalfold. K-points are counted before symmetry."], "measured": [{"quantity": "enthalpy of formation", "value": -1.255, "conditions": "at 298 K, taken here to be of the form with space group Fm-3m", "source": "quoted by Kubatko et al., American Mineralogist, 2005"}, {"quantity": "cohesive energy", "value": 2.73, "conditions": "as an enthalpy, which we made from the first enthalpy of formation above and the elements' measured enthalpies of atomisation at 298 K", "source": "for the elements, Cox et al., CODATA Key Values for Thermodynamics, 1989", "remark": "Vibrations, and the free atoms' spin–orbit coupling, usually put such a value below the cohesive energy that is calculated without them, most of all with light or with heavy elements."}], "calculated": {"learned potentials": [{"method": "MACE-MPA-0 (a learned potential that was trained on PBE), at its own relaxed structure and not DFT's", "program": "UPET 0.3.1; MACE 0.3.16; ASE 3.30", "values": {"formation energy": -0.984}, "minus_measured": {"formation energy": 0.271}, "vCPU_hours": 0.41, "longest_run": "The learned potentials MACE-MPA-0, PET-MAD, PET-OMat and PET-OMATPES, relaxation in each (24 atoms): 50 s on 4 vCPUs (AMD EPYC)", "time_is_shared_with": ["PET-MAD", "PET-OMATPES", "PET-OMat"]}, {"method": "PET-MAD (a learned potential that was trained on r²SCAN), at its own relaxed structure and not DFT's", "program": "UPET 0.3.1; MACE 0.3.16; ASE 3.30", "values": {"formation energy": -1.182}, "minus_measured": {"formation energy": 0.073}, "vCPU_hours": 0.41, "longest_run": "The learned potentials MACE-MPA-0, PET-MAD, PET-OMat and PET-OMATPES, relaxation in each (24 atoms): 50 s on 4 vCPUs (AMD EPYC)", "time_is_shared_with": ["PET-OMATPES", "PET-OMat", "MACE-MPA-0"]}, {"method": "PET-OMat (a learned potential that was trained on PBE), at its own relaxed structure and not DFT's", "program": "UPET 0.3.1; MACE 0.3.16; ASE 3.30", "values": {"formation energy": -1.024}, "minus_measured": {"formation energy": 0.231}, "vCPU_hours": 0.41, "longest_run": "The learned potentials MACE-MPA-0, PET-MAD, PET-OMat and PET-OMATPES, relaxation in each (24 atoms): 50 s on 4 vCPUs (AMD EPYC)", "time_is_shared_with": ["PET-MAD", "PET-OMATPES", "MACE-MPA-0"]}, {"method": "PET-OMATPES (a learned potential that was trained on r²SCAN), at its own relaxed structure and not DFT's", "program": "UPET 0.3.1; MACE 0.3.16; ASE 3.30", "values": {"formation energy": -1.229}, "minus_measured": {"formation energy": 0.026}, "vCPU_hours": 0.41, "longest_run": "The learned potentials MACE-MPA-0, PET-MAD, PET-OMat and PET-OMATPES, relaxation in each (24 atoms): 50 s on 4 vCPUs (AMD EPYC)", "time_is_shared_with": ["PET-MAD", "PET-OMat", "MACE-MPA-0"]}], "the local density approximation": [{"method": "LDA", "program": "our DFT code", "notes": ["Its PAW files were made for PBE, and in tests two programs' LDA formation energies typically differed by 0.01 eV per atom, and by 0.02 in oxides."], "values": {"formation energy": -1.289}, "minus_measured": {"formation energy": -0.034}, "volume_above_measured_percent": -11.4, "vCPU_hours": 0.028, "longest_run": "Our DFT code, LDA relaxation (3 atoms, 5×5×5 k-mesh, 6 steps): 6 s on 4 vCPUs (AMD EPYC)"}], "GGAs": [{"method": "BLYP", "program": "our DFT code", "values": {"formation energy": -1.146}, "minus_measured": {"formation energy": 0.109}, "volume_above_measured_percent": 5.6, "vCPU_hours": 0.034, "longest_run": "Our DFT code, BLYP relaxation (3 atoms, 5×5×5 k-mesh, 5 steps): 7 s on 4 vCPUs (AMD EPYC)"}, {"method": "PBE", "program": "VASP 6.6.1", "values": {"formation energy": -1.018}, "minus_measured": {"formation energy": 0.237}, "volume_above_measured_percent": 1.5}, {"method": "PBE", "program": "our DFT code", "values": {"formation energy": -1.012}, "minus_measured": {"formation energy": 0.243}, "volume_above_measured_percent": 2.0, "vCPU_hours": 0.031, "longest_run": "Our DFT code, PBE relaxation (3 atoms, 5×5×5 k-mesh, 5 steps): 6 s on 4 vCPUs (AMD EPYC)"}, {"method": "PBEsol", "program": "our DFT code", "values": {"formation energy": -1.064}, "minus_measured": {"formation energy": 0.191}, "volume_above_measured_percent": -4.6, "vCPU_hours": 0.032, "longest_run": "Our DFT code, PBEsol relaxation (3 atoms, 5×5×5 k-mesh, 4 steps): 7 s on 4 vCPUs (AMD EPYC)"}, {"method": "PBEsol", "program": "VASP 6.6.1", "values": {"formation energy": -1.073}, "minus_measured": {"formation energy": 0.182}, "volume_above_measured_percent": -4.8}, {"method": "revPBE", "program": "our DFT code", "values": {"formation energy": -0.891}, "minus_measured": {"formation energy": 0.364}, "volume_above_measured_percent": 8.2, "vCPU_hours": 0.033, "longest_run": "Our DFT code, revPBE relaxation (3 atoms, 5×5×5 k-mesh, 5 steps): 7 s on 4 vCPUs (AMD EPYC)"}, {"method": "RPBE", "program": "our DFT code", "values": {"formation energy": -0.879}, "minus_measured": {"formation energy": 0.376}, "volume_above_measured_percent": 10.0, "vCPU_hours": 0.036, "longest_run": "Our DFT code, RPBE relaxation (3 atoms, 5×5×5 k-mesh, 6 steps): 8 s on 4 vCPUs (AMD EPYC)"}], "GGAs with dispersion forces": [{"method": "BEEF-vdW", "program": "VASP 6.6.1", "values": {"formation energy": -1.075}, "minus_measured": {"formation energy": 0.18}, "volume_above_measured_percent": 5.4}, {"method": "optB86b-vdW", "program": "VASP 6.6.1", "values": {"formation energy": -1.199}, "minus_measured": {"formation energy": 0.056}, "volume_above_measured_percent": -3.4}, {"method": "optB88-vdW", "program": "VASP 6.6.1", "values": {"formation energy": -1.284}, "minus_measured": {"formation energy": -0.029}, "volume_above_measured_percent": -3.1}, {"method": "PBE+D3", "program": "our DFT code", "values": {"formation energy": -1.146}, "minus_measured": {"formation energy": 0.109}, "volume_above_measured_percent": -3.3, "vCPU_hours": 0.036, "longest_run": "Our DFT code, PBE+D3 single point (3 atoms, 5×5×5 k-mesh, spin-polarised): 6 s on 4 vCPUs (AMD EPYC)"}, {"method": "rev-vdW-DF2", "program": "VASP 6.6.1", "values": {"formation energy": -1.178}, "minus_measured": {"formation energy": 0.077}, "volume_above_measured_percent": -2.6}, {"method": "revPBE+D3", "program": "our DFT code", "values": {"formation energy": -1.129}, "minus_measured": {"formation energy": 0.126}, "volume_above_measured_percent": -1.8, "vCPU_hours": 0.033, "longest_run": "Our DFT code, revPBE+D3 relaxation (3 atoms, 5×5×5 k-mesh, 4 steps): 6 s on 4 vCPUs (AMD EPYC)"}, {"method": "rVV10", "program": "VASP 6.6.1", "values": {"formation energy": -1.239}, "minus_measured": {"formation energy": 0.016}, "volume_above_measured_percent": -1.7}, {"method": "vdW-DF-cx", "program": "VASP 6.6.1", "values": {"formation energy": -1.129}, "minus_measured": {"formation energy": 0.126}, "volume_above_measured_percent": -3.4}, {"method": "vdW-DF2", "program": "VASP 6.6.1", "values": {"formation energy": -1.359}, "minus_measured": {"formation energy": -0.104}, "volume_above_measured_percent": 3.5}, {"method": "vdW-DF3-opt2", "program": "VASP 6.6.1", "values": {"formation energy": -1.206}, "minus_measured": {"formation energy": 0.049}, "volume_above_measured_percent": -3.8}, {"method": "BEEF-vdW, with its ensemble's spread", "program": "VASP 6.6.1", "relaxed_again_from": "r²SCAN", "uncertainty_of_the_calculation": {"formation energy": 0.27}, "values": {"formation energy": -1.075}, "minus_measured": {"formation energy": 0.18}}], "meta-GGAs": [{"method": "LAK", "program": "VASP 6.6.1", "values": {"formation energy": -1.218}, "minus_measured": {"formation energy": 0.037}, "volume_above_measured_percent": -2.9}, {"method": "MS2", "program": "VASP 6.6.1", "values": {"formation energy": -1.032}, "minus_measured": {"formation energy": 0.223}, "volume_above_measured_percent": -2.7}, {"method": "revTPSS", "program": "VASP 6.6.1", "notes": ["In our tests this functional took one or more elements, which it isn't run on, to energies that seem too low by over 0.1 eV per atom. A compound could do the same."], "values": {"formation energy": -1.018}, "minus_measured": {"formation energy": 0.237}, "volume_above_measured_percent": -1.0}, {"method": "r²SCAN", "program": "our DFT code", "values": {"formation energy": -1.167, "cohesive energy": 2.68}, "minus_measured": {"formation energy": 0.088, "cohesive energy": -0.05}, "volume_above_measured_percent": -3.3, "vCPU_hours": 0.03, "longest_run": "Our DFT code, r²SCAN relaxation (3 atoms, 5×5×5 k-mesh, 2 steps): 5 s on 4 vCPUs (AMD EPYC)"}, {"method": "r²SCAN", "program": "VASP 6.6.1", "values": {"formation energy": -1.177, "cohesive energy": 2.68}, "minus_measured": {"formation energy": 0.078, "cohesive energy": -0.05}, "volume_above_measured_percent": -3.5}, {"method": "r²SCAN", "program": "ABINIT 10.8.3", "notes": ["With this program's PAW files, the formation energies of some oxides, nitrides and fluorides lay 0.04 to 0.07 eV per atom from another program's in tests."], "values": {"formation energy": -1.159}, "minus_measured": {"formation energy": 0.096}, "volume_above_measured_percent": -2.7}, {"method": "r²SCAN+D3", "program": "our DFT code", "values": {"formation energy": -1.238}, "minus_measured": {"formation energy": 0.017}, "volume_above_measured_percent": -5.7, "vCPU_hours": 0.036, "longest_run": "Our DFT code, r²SCAN+D3 relaxation (3 atoms, 5×5×5 k-mesh, 5 steps): 7 s on 4 vCPUs (AMD EPYC)"}, {"method": "r²SCAN+D4", "program": "our DFT code", "values": {"formation energy": -1.186}, "minus_measured": {"formation energy": 0.069}, "volume_above_measured_percent": -4.2, "vCPU_hours": 0.033, "longest_run": "Our DFT code, r²SCAN+D4 relaxation (3 atoms, 5×5×5 k-mesh, 4 steps): 7 s on 4 vCPUs (AMD EPYC)"}, {"method": "r²SCAN+rVV10", "program": "our DFT code", "values": {"formation energy": -1.215, "cohesive energy": 2.78}, "minus_measured": {"formation energy": 0.04, "cohesive energy": 0.05}, "volume_above_measured_percent": -5.2, "vCPU_hours": 0.038, "longest_run": "Our DFT code, r²SCAN+rVV10 relaxation (3 atoms, 5×5×5 k-mesh, 4 steps): 8 s on 4 vCPUs (AMD EPYC)"}, {"method": "SCAN", "program": "VASP 6.6.1", "values": {"formation energy": -1.203}, "minus_measured": {"formation energy": 0.052}, "volume_above_measured_percent": -4.7}], "hybrid functionals": [{"method": "B3LYP", "program": "our DFT code", "values": {"formation energy": -1.156}, "minus_measured": {"formation energy": 0.099}, "volume_above_measured_percent": 0.8, "vCPU_hours": 0.12, "longest_run": "Our DFT code, B3LYP relaxation (3 atoms, 5×5×5 k-mesh, 4 steps): 13 s on 16 vCPUs (Intel Xeon)"}, {"method": "HSE06", "program": "our DFT code", "values": {"formation energy": -0.972}, "minus_measured": {"formation energy": 0.283}, "volume_above_measured_percent": -2.0, "vCPU_hours": 0.13, "longest_run": "Our DFT code, HSE06 relaxation (3 atoms, 5×5×5 k-mesh, 4 steps): 14 s on 16 vCPUs (Intel Xeon)"}, {"method": "HSE06", "program": "VASP 6.6.1", "values": {"formation energy": -0.981}, "minus_measured": {"formation energy": 0.274}, "volume_above_measured_percent": -2.3}, {"method": "HSE06+D3", "program": "our DFT code", "values": {"formation energy": -1.179}, "minus_measured": {"formation energy": 0.076}, "volume_above_measured_percent": -9.0, "vCPU_hours": 0.11, "longest_run": "Our DFT code, r²SCAN+rVV10 relaxation (3 atoms, 5×5×5 k-mesh, 4 steps): 8 s on 4 vCPUs (AMD EPYC)"}, {"method": "HSEsol", "program": "our DFT code", "values": {"formation energy": -1.037}, "minus_measured": {"formation energy": 0.218}, "volume_above_measured_percent": -6.4, "vCPU_hours": 0.11, "longest_run": "Our DFT code, HSEsol relaxation (3 atoms, 5×5×5 k-mesh, 4 steps): 12 s on 16 vCPUs (Intel Xeon)"}, {"method": "PBE0", "program": "our DFT code", "values": {"formation energy": -0.991}, "minus_measured": {"formation energy": 0.264}, "volume_above_measured_percent": -2.2, "vCPU_hours": 0.089, "longest_run": "Our DFT code, PBE0 relaxation (3 atoms, 5×5×5 k-mesh, 4 steps): 6 s on 16 vCPUs (AMD EPYC)"}, {"method": "r²SCAN0", "program": "our DFT code", "values": {"formation energy": -1.107}, "minus_measured": {"formation energy": 0.148}, "volume_above_measured_percent": -4.8, "vCPU_hours": 0.14, "longest_run": "Our DFT code, r²SCAN0 single point with band energies (3 atoms, 5×5×5 k-mesh, bands at 1 k-point): 13 s on 16 vCPUs (Intel Xeon)"}, {"method": "r²SCANh", "program": "our DFT code", "values": {"formation energy": -1.142}, "minus_measured": {"formation energy": 0.113}, "volume_above_measured_percent": -4.0, "vCPU_hours": 0.1, "longest_run": "Our DFT code, r²SCANh single point with band energies (3 atoms, 5×5×5 k-mesh, bands at 1 k-point): 8 s on 16 vCPUs (AMD EPYC)"}], "the RPA": [{"method": "RPA", "program": "VASP 6.6.1", "structure_from": "r²SCAN", "uncertainty_of_the_calculation": {"formation energy": 0.03}, "notes": ["The RPA's orbitals, r²SCAN's and not PBEsol's, were chosen here partly because they matched measured energies and volumes slightly better, in tests that may have included this crystal."], "values": {"formation energy": -1.2}, "minus_measured": {"formation energy": 0.05}}], "quantum Monte Carlo and coupled clusters": [{"method": "AFQMC", "program": "Our DFT code; VASP 6.6.1", "structure_from": "r²SCAN", "uncertainty_of_the_calculation": {"cohesive energy": 0.06}, "notes": ["Our DFT code calculated the energy by auxiliary-field quantum Monte Carlo (AFQMC) for the structure that r²SCAN relaxed, in a supercell of 12 atoms at one k-point, with a basis made from PBEsol's orbitals. VASP carried it to the infinite crystal by the random-phase approximation (RPA) on Hartree–Fock orbitals."], "values": {"cohesive energy": 2.66}, "minus_measured": {"cohesive energy": -0.07}}, {"method": "diffusion Monte Carlo", "program": "QMCPACK 4.4.0; Quantum ESPRESSO 7.5", "structure_from": "r²SCAN", "uncertainty_of_the_calculation": {"cohesive energy": 0.09}, "values": {"cohesive energy": 2.65}, "minus_measured": {"cohesive energy": -0.08}}]}, "without_a_value": [{"methods": ["AM05 in VASP"], "why": "It ran, and gave no value of this that we count. Its report says: Elemental O couldn't be calculated in AM05, so there is no formation energy."}, {"methods": ["r²SCAN-L in VASP"], "why": "Our set-up doesn't run it."}, {"methods": ["OFR2 in VASP"], "why": "Our set-up doesn't run it."}]}